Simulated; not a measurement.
{"formula": "Sc2Co", "space_group": "I4/mcm", "property": "formation and cohesive energy", "units": {"formation energy": "eV per atom", "cohesive energy": "eV per atom"}, "notes": ["A measured enthalpy of formation is usually for about 298 K, and from the elements in their standard states. It includes zero-point motion and the heat that the compound and its elements take up from 0 K, which a calculated formation energy leaves out.", "The measured volume is a single paper's, mostly at room temperature, and other papers' can differ from it by 1 or 2%.", "The starting structure is a measured one from the Crystallography Open Database, with 6 atoms in the primitive cell.", "Each ground state has the lowest of a few collinear magnetic orders, which needn't be the real crystal's.", "A method without structure_from relaxed the crystal itself. Its time sums all of its runs on this crystal, with any search of magnetic orders. A method with structure_from starts from that ground state, whose runs its time leaves out, and so does one with relaxed_again_from, which then relaxes the crystal by its own method. Runs on elements and free atoms, which many crystals share, are mostly left out too. Machines differ, so like runs' times can differ severalfold. K-points are counted before symmetry."], "measured": [{"quantity": "enthalpy of formation", "value": -0.277, "conditions": "give or take 0.02, by direct synthesis calorimetry, taken here to be of the form with space group I4/mcm", "source": "Selhaoui and Kleppa, Journal of Alloys and Compounds, 1993"}, {"quantity": "cohesive energy", "value": 4.37, "conditions": "as an enthalpy, which we made from the first enthalpy of formation above and the elements' measured enthalpies of atomisation at 298 K", "source": "for the elements, McBride et al., NASA Glenn Coefficients for Calculating Thermodynamic Properties of Individual Species, 2002", "remark": "Vibrations, and the free atoms' spin–orbit coupling, usually put such a value below the cohesive energy that is calculated without them, most of all with light or with heavy elements."}], "calculated": {"learned potentials": [{"method": "MACE-MPA-0 (a learned potential that was trained on PBE), at its own relaxed structure and not DFT's", "program": "UPET 0.3.1; MACE 0.3.16; ASE 3.30", "values": {"formation energy": -0.257}, "minus_measured": {"formation energy": 0.02}, "vCPU_hours": 0.49, "longest_run": "The learned potentials MACE-MPA-0, PET-MAD, PET-OMat and PET-OMATPES, relaxation in each (32 atoms): 44 s on 4 vCPUs (AMD EPYC)", "time_is_shared_with": ["PET-OMATPES", "PET-OMat"]}, {"method": "PET-OMat (a learned potential that was trained on PBE), at its own relaxed structure and not DFT's", "program": "UPET 0.3.1; MACE 0.3.16; ASE 3.30", "values": {"formation energy": -0.255}, "minus_measured": {"formation energy": 0.022}, "vCPU_hours": 0.49, "longest_run": "The learned potentials MACE-MPA-0, PET-MAD, PET-OMat and PET-OMATPES, relaxation in each (32 atoms): 44 s on 4 vCPUs (AMD EPYC)", "time_is_shared_with": ["PET-OMATPES", "MACE-MPA-0"]}, {"method": "PET-OMATPES (a learned potential that was trained on r²SCAN), at its own relaxed structure and not DFT's", "program": "UPET 0.3.1; MACE 0.3.16; ASE 3.30", "notes": ["In our tests against r²SCAN, PET-OMATPES's formation energies were typically 0.1 eV too low for each Co (with a scatter of 0.1)."], "values": {"formation energy": -0.147}, "minus_measured": {"formation energy": 0.13}, "vCPU_hours": 0.49, "longest_run": "The learned potentials MACE-MPA-0, PET-MAD, PET-OMat and PET-OMATPES, relaxation in each (32 atoms): 44 s on 4 vCPUs (AMD EPYC)", "time_is_shared_with": ["PET-OMat", "MACE-MPA-0"]}], "the local density approximation": [{"method": "LDA", "program": "our DFT code", "notes": ["Its PAW files were made for PBE, and in tests two programs' LDA formation energies typically differed by 0.01 eV per atom, and by 0.02 in oxides."], "values": {"formation energy": -0.297}, "minus_measured": {"formation energy": -0.02}, "volume_above_measured_percent": -10.1, "magnetic_order": "none", "vCPU_hours": 0.31, "longest_run": "Our DFT code, LDA single point (12 atoms, 180 k-points, spin-polarised, light settings): 34 s on 4 vCPUs (Intel Xeon)"}], "GGAs": [{"method": "AM05", "program": "VASP 6.6.1", "values": {"formation energy": -0.234}, "minus_measured": {"formation energy": 0.043}, "volume_above_measured_percent": -6.0, "magnetic_order": "none"}, {"method": "BLYP", "program": "our DFT code", "values": {"formation energy": -0.339}, "minus_measured": {"formation energy": -0.062}, "volume_above_measured_percent": 0.4, "magnetic_order": "none", "vCPU_hours": 0.34, "longest_run": "Our DFT code, BLYP single point (12 atoms, 128 k-points, spin-polarised, light settings): 32 s on 4 vCPUs (Intel Xeon)"}, {"method": "PBE", "program": "VASP 6.6.1", "values": {"formation energy": -0.258}, "minus_measured": {"formation energy": 0.019}, "volume_above_measured_percent": -2.1, "magnetic_order": "none"}, {"method": "PBE", "program": "our DFT code", "values": {"formation energy": -0.256}, "minus_measured": {"formation energy": 0.021}, "volume_above_measured_percent": -2.2, "magnetic_order": "none", "vCPU_hours": 0.34, "longest_run": "Our DFT code, PBE single point (12 atoms, 144 k-points, spin-polarised, light settings): 35 s on 4 vCPUs (Intel Xeon)"}, {"method": "PBEsol", "program": "our DFT code", "values": {"formation energy": -0.258}, "minus_measured": {"formation energy": 0.019}, "volume_above_measured_percent": -6.3, "magnetic_order": "none", "vCPU_hours": 0.35, "longest_run": "Our DFT code, PBEsol single point (12 atoms, 144 k-points, spin-polarised, light settings): 35 s on 4 vCPUs (Intel Xeon)"}, {"method": "PBEsol", "program": "VASP 6.6.1", "values": {"formation energy": -0.26}, "minus_measured": {"formation energy": 0.017}, "volume_above_measured_percent": -6.2, "magnetic_order": "none"}, {"method": "revPBE", "program": "our DFT code", "values": {"formation energy": -0.239}, "minus_measured": {"formation energy": 0.038}, "volume_above_measured_percent": 0.2, "magnetic_order": "none", "vCPU_hours": 0.34, "longest_run": "Our DFT code, revPBE single point (12 atoms, 128 k-points, spin-polarised, light settings): 28 s on 4 vCPUs (Intel Xeon)", "notes_on_the_results": {"notes": ["Its formation energy is from hcp Sc (space group P6_3/mmc, ferromagnetic in revPBE, unlike the real metal) and ferromagnetic hcp Co (space group P6_3/mmc)."]}}, {"method": "RPBE", "program": "our DFT code", "values": {"formation energy": -0.232}, "minus_measured": {"formation energy": 0.045}, "volume_above_measured_percent": 1.1, "magnetic_order": "none", "vCPU_hours": 0.32, "longest_run": "Our DFT code, RPBE single point (12 atoms, 128 k-points, spin-polarised, light settings): 30 s on 4 vCPUs (Intel Xeon)", "notes_on_the_results": {"notes": ["Its formation energy is from hcp Sc (space group P6_3/mmc, ferromagnetic in RPBE, unlike the real metal) and ferromagnetic hcp Co (space group P6_3/mmc)."]}}], "GGAs with dispersion forces": [{"method": "BEEF-vdW", "program": "VASP 6.6.1", "values": {"formation energy": -0.243}, "minus_measured": {"formation energy": 0.034}, "volume_above_measured_percent": -2.0, "magnetic_order": "none", "notes_on_the_results": {"notes": ["Its formation energy is from hcp Sc (space group P6_3/mmc, ferromagnetic in BEEF-vdW, unlike the real metal) and ferromagnetic hcp Co (space group P6_3/mmc)."]}}, {"method": "optB86b-vdW", "program": "VASP 6.6.1", "values": {"formation energy": -0.276}, "minus_measured": {"formation energy": 0.001}, "volume_above_measured_percent": -5.0, "magnetic_order": "none"}, {"method": "optB88-vdW", "program": "VASP 6.6.1", "values": {"formation energy": -0.312}, "minus_measured": {"formation energy": -0.035}, "volume_above_measured_percent": -4.2, "magnetic_order": "none"}, {"method": "PBE+D3", "program": "our DFT code", "values": {"formation energy": -0.269}, "minus_measured": {"formation energy": 0.008}, "volume_above_measured_percent": -6.3, "magnetic_order": "none", "vCPU_hours": 0.34, "longest_run": "Our DFT code, PBE+D3 single point (12 atoms, 144 k-points, spin-polarised, light settings): 33 s on 4 vCPUs (Intel Xeon)"}, {"method": "rev-vdW-DF2", "program": "VASP 6.6.1", "values": {"formation energy": -0.284}, "minus_measured": {"formation energy": -0.007}, "volume_above_measured_percent": -4.7, "magnetic_order": "none"}, {"method": "revPBE+D3", "program": "our DFT code", "values": {"formation energy": -0.264}, "minus_measured": {"formation energy": 0.013}, "volume_above_measured_percent": -7.6, "magnetic_order": "none", "vCPU_hours": 0.35, "longest_run": "Our DFT code, revPBE+D3 single point (12 atoms, 144 k-points, spin-polarised, light settings): 31 s on 4 vCPUs (Intel Xeon)"}, {"method": "rVV10", "program": "VASP 6.6.1", "values": {"formation energy": -0.268}, "minus_measured": {"formation energy": 0.009}, "volume_above_measured_percent": -2.2, "magnetic_order": "none"}, {"method": "vdW-DF-cx", "program": "VASP 6.6.1", "values": {"formation energy": -0.264}, "minus_measured": {"formation energy": 0.013}, "volume_above_measured_percent": -5.9, "magnetic_order": "none"}, {"method": "vdW-DF2", "program": "VASP 6.6.1", "values": {"formation energy": -0.334}, "minus_measured": {"formation energy": -0.057}, "volume_above_measured_percent": 1.5, "magnetic_order": "none"}, {"method": "vdW-DF3-opt2", "program": "VASP 6.6.1", "values": {"formation energy": -0.287}, "minus_measured": {"formation energy": -0.01}, "volume_above_measured_percent": -5.2, "magnetic_order": "none"}, {"method": "BEEF-vdW, with its ensemble's spread", "program": "VASP 6.6.1", "relaxed_again_from": "r²SCAN", "uncertainty_of_the_calculation": {"formation energy": 0.1}, "values": {"formation energy": -0.243}, "minus_measured": {"formation energy": 0.034}}], "meta-GGAs": [{"method": "LAK", "program": "VASP 6.6.1", "values": {"formation energy": -0.051}, "minus_measured": {"formation energy": 0.226}, "volume_above_measured_percent": 5.6, "magnetic_order": "antiferromagnetic", "notes_on_the_results": {"notes": ["Its formation energy is from hcp Sc (space group P6_3/mmc, ferromagnetic in LAK, unlike the real metal) and ferromagnetic fcc Co (space group Fm-3m; LAK puts this form 66 meV per atom lower than hcp Co)."]}}, {"method": "revTPSS", "program": "VASP 6.6.1", "notes": ["In our tests this functional took one or more elements, which it isn't run on, to energies that seem too low by over 0.1 eV per atom. A compound could do the same."], "values": {"formation energy": -0.205}, "minus_measured": {"formation energy": 0.072}, "volume_above_measured_percent": -5.0, "magnetic_order": "none"}, {"method": "r²SCAN", "program": "our DFT code", "values": {"formation energy": -0.134, "cohesive energy": 4.39}, "minus_measured": {"formation energy": 0.143, "cohesive energy": 0.02}, "volume_above_measured_percent": -1.6, "magnetic_order": "antiferromagnetic", "vCPU_hours": 0.76, "H100_GPU_hours": 0.002, "longest_run": "Our DFT code, r²SCAN single point (6 atoms, 7×7×7 k-mesh, spin-polarised, light settings): 74 s on 4 vCPUs (AMD EPYC 7R43)", "notes_on_the_results": {"notes": ["Its formation energy is from hcp Sc (space group P6_3/mmc, ferromagnetic in r²SCAN, unlike the real metal; the moments lower it by about 40 meV per atom) and ferromagnetic fcc Co (space group Fm-3m, lower in r²SCAN than its usual form)."]}}, {"method": "r²SCAN", "program": "VASP 6.6.1", "values": {"formation energy": -0.132, "cohesive energy": 4.38}, "minus_measured": {"formation energy": 0.145, "cohesive energy": 0.01}, "volume_above_measured_percent": -1.4, "magnetic_order": "antiferromagnetic", "notes_on_the_results": {"notes": ["Its formation energy is from hcp Sc (space group P6_3/mmc, ferromagnetic in r²SCAN, unlike the real metal; the moments lower it by about 40 meV per atom) and ferromagnetic fcc Co (space group Fm-3m, lower in r²SCAN than its usual form)."]}}, {"method": "r²SCAN+D3", "program": "our DFT code", "values": {"formation energy": -0.141}, "minus_measured": {"formation energy": 0.136}, "volume_above_measured_percent": -3.7, "magnetic_order": "antiferromagnetic", "vCPU_hours": 1.3, "longest_run": "Our DFT code, r²SCAN+D3 single point (12 atoms, 144 k-points, spin-polarised, light settings): 65 s on 4 vCPUs (Intel Xeon)", "notes_on_the_results": {"notes": ["Its formation energy is from hcp Sc (space group P6_3/mmc, ferromagnetic in r²SCAN+D3, unlike the real metal; the moments lower it by about 40 meV per atom) and ferromagnetic fcc Co (space group Fm-3m; r²SCAN+D3 puts this form 24 meV per atom lower than hcp Co)."]}}, {"method": "r²SCAN+D4", "program": "our DFT code", "values": {"formation energy": -0.131}, "minus_measured": {"formation energy": 0.146}, "volume_above_measured_percent": -2.6, "magnetic_order": "antiferromagnetic", "vCPU_hours": 1.1, "longest_run": "Our DFT code, r²SCAN+D4 single point (12 atoms, 144 k-points, spin-polarised, light settings): 75 s on 4 vCPUs (Intel Xeon)", "notes_on_the_results": {"notes": ["Its formation energy is from hcp Sc (space group P6_3/mmc, ferromagnetic in r²SCAN+D4, unlike the real metal; the moments lower it by about 40 meV per atom) and ferromagnetic fcc Co (space group Fm-3m; r²SCAN+D4 puts this form 26 meV per atom lower than hcp Co)."]}}, {"method": "r²SCAN+rVV10", "program": "our DFT code", "values": {"formation energy": -0.127, "cohesive energy": 4.6}, "minus_measured": {"formation energy": 0.15, "cohesive energy": 0.23}, "volume_above_measured_percent": -2.7, "magnetic_order": "antiferromagnetic", "vCPU_hours": 1.1, "longest_run": "Our DFT code, r²SCAN+rVV10 single point (6 atoms, 768 k-points, spin-polarised): 46 s on 4 vCPUs (Intel Xeon)", "notes_on_the_results": {"notes": ["Its formation energy is from hcp Sc (space group P6_3/mmc, ferromagnetic in r²SCAN+rVV10, unlike the real metal; the moments lower it by about 40 meV per atom) and ferromagnetic fcc Co (space group Fm-3m, lower in r²SCAN+rVV10 than its usual form)."]}}], "hybrid functionals": [{"method": "B3LYP", "program": "our DFT code", "values": {"formation energy": -0.188}, "minus_measured": {"formation energy": 0.089}, "volume_above_measured_percent": 2.5, "magnetic_order": "antiferromagnetic", "vCPU_hours": 16, "H100_GPU_hours": 0.002, "longest_run": "Our DFT code, B3LYP relaxation (12 atoms, 54 k-points, spin-polarised, 6 steps): 18 min on 16 vCPUs (Intel Xeon)", "notes_on_the_results": {"notes": ["Its formation energy is from hcp Sc (space group P6_3/mmc, ferromagnetic in the lowest state that our search found in B3LYP, unlike the real metal) and ferromagnetic fcc Co (space group Fm-3m; B3LYP puts this form 191 meV per atom lower than hcp Co)."]}}, {"method": "HSE06", "program": "our DFT code", "values": {"formation energy": -0.097}, "minus_measured": {"formation energy": 0.18}, "volume_above_measured_percent": 6.3, "magnetic_order": "ferrimagnetic", "vCPU_hours": 16, "H100_GPU_hours": 0.002, "longest_run": "Our DFT code, HSE06 relaxation (12 atoms, 54 k-points, spin-polarised, 7 steps): 22 min on 16 vCPUs (Intel Xeon)", "notes_on_the_results": {"notes": ["Its formation energy is from hcp Sc (space group P6_3/mmc, ferromagnetic in the lowest state that our search found in HSE06, unlike the real metal; the moments lower it by about 60 meV per atom) and ferromagnetic fcc Co (space group Fm-3m; HSE06 puts this form 146 meV per atom lower than hcp Co)."]}}, {"method": "HSE06+D3", "program": "our DFT code", "values": {"formation energy": -0.098}, "minus_measured": {"formation energy": 0.179}, "volume_above_measured_percent": -2.9, "magnetic_order": "antiferromagnetic", "vCPU_hours": 13, "longest_run": "Our DFT code, HSE06+D3 relaxation (12 atoms, 54 k-points, spin-polarised, 5 steps): 17 min on 16 vCPUs (Intel Xeon)", "notes_on_the_results": {"notes": ["Its formation energy is from hcp Sc (space group P6_3/mmc, ferromagnetic in the lowest state that our search found in HSE06+D3, unlike the real metal; the moments lower it by about 60 meV per atom) and ferromagnetic fcc Co (space group Fm-3m; HSE06+D3 puts this form 180 meV per atom lower than hcp Co)."]}}, {"method": "HSEsol", "program": "our DFT code", "values": {"formation energy": -0.089}, "minus_measured": {"formation energy": 0.188}, "volume_above_measured_percent": -0.7, "magnetic_order": "antiferromagnetic", "vCPU_hours": 18, "H100_GPU_hours": 0.002, "longest_run": "Our DFT code, HSEsol relaxation (12 atoms, 54 k-points, spin-polarised, 6 steps): 30 min on 16 vCPUs (Intel Xeon)", "notes_on_the_results": {"notes": ["Its formation energy is from hcp Sc (space group P6_3/mmc, ferromagnetic in the lowest state that our search found in HSEsol, unlike the real metal) and ferromagnetic fcc Co (space group Fm-3m; HSEsol puts this form 172 meV per atom lower than hcp Co)."]}}, {"method": "PBE0", "program": "our DFT code", "values": {"formation energy": -0.091}, "minus_measured": {"formation energy": 0.186}, "volume_above_measured_percent": 3.1, "magnetic_order": "ferrimagnetic", "vCPU_hours": 18, "H100_GPU_hours": 0.002, "longest_run": "Our DFT code, PBE0 relaxation (12 atoms, 54 k-points, spin-polarised, 6 steps): 24 min on 16 vCPUs (Intel Xeon)", "notes_on_the_results": {"notes": ["Its formation energy is from hcp Sc (space group P6_3/mmc, ferromagnetic in the lowest state that our search found in PBE0, unlike the real metal) and ferromagnetic fcc Co (space group Fm-3m; PBE0 puts this form 130 meV per atom lower than hcp Co)."]}}, {"method": "r²SCAN0", "program": "our DFT code", "values": {"formation energy": -0.118}, "minus_measured": {"formation energy": 0.159}, "volume_above_measured_percent": 7.5, "magnetic_order": "ferrimagnetic", "vCPU_hours": 10, "H100_GPU_hours": 0.002, "longest_run": "Our DFT code, r²SCAN0 relaxation (12 atoms, 54 k-points, spin-polarised, 6 steps): 15 min on 16 vCPUs (AMD EPYC)", "notes_on_the_results": {"notes": ["Its formation energy is from hcp Sc (space group P6_3/mmc, ferromagnetic in the lowest state that our search found in r²SCAN0, unlike the real metal) and hcp Co (space group P6_3/mmc, antiferromagnetic in the lowest state that our search found in r²SCAN0, unlike the real metal)."]}}, {"method": "r²SCANh", "program": "our DFT code", "values": {"formation energy": -0.1}, "minus_measured": {"formation energy": 0.177}, "volume_above_measured_percent": 1.7, "magnetic_order": "antiferromagnetic", "vCPU_hours": 6.6, "H100_GPU_hours": 0.002, "longest_run": "Our DFT code, r²SCANh relaxation (12 atoms, 54 k-points, spin-polarised, 7 steps): 13 min on 16 vCPUs (Intel Xeon)", "notes_on_the_results": {"notes": ["Its formation energy is from hcp Sc (space group P6_3/mmc, ferromagnetic in the lowest state that our search found in r²SCANh, unlike the real metal; the moments lower it by about 75 meV per atom) and ferromagnetic fcc Co (space group Fm-3m; r²SCANh puts this form 136 meV per atom lower than hcp Co)."]}}]}, "without_a_value": [{"methods": ["PBE+U in our DFT code"], "why": "Our set-up doesn't run it: PBE+U's Hubbard U and elements' energies were fitted to oxides, and don't hold in an alloy."}, {"methods": ["SCAN in VASP"], "why": "Our set-up doesn't run it."}, {"methods": ["MS2 in VASP"], "why": "It gave no result. The electrons settled in another state when the bands were calculated."}, {"methods": ["r²SCAN-L in VASP"], "why": "Our set-up doesn't run it."}, {"methods": ["OFR2 in VASP"], "why": "Our set-up doesn't run it."}, {"methods": ["AFQMC on cohesion, on r²SCAN in our DFT code"], "why": "Our set-up doesn't run it: As it's set up here, AFQMC walks closed shells at one k-point, so it takes only an insulator without moments, and this crystal isn't one."}, {"methods": ["diffusion Monte Carlo on cohesion, on r²SCAN in our DFT code"], "why": "Our set-up doesn't run it: As it's set up here, diffusion Monte Carlo takes only an insulator without moments, and this crystal isn't one."}, {"methods": ["the RPA on formation and cohesion, on r²SCAN in our DFT code"], "why": "It gave no result. Started afresh, as the RPA's runs are, r²SCAN didn't reach the state that it was relaxed in. It changed one Co atom's moment from 0.9 to 0.0 μB."}]}